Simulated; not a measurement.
{"formula": "KAl3(SO4)2(OH)6", "space_group": "R-3m", "property": "cell", "units": {"volume": "Å³ per atom", "a": "Å", "c": "Å"}, "notes": ["The measured volume is a single paper's, mostly at room temperature, and other papers' can differ from it by 1 or 2%.", "A calculated cell leaves out zero-point and thermal expansion, unless its method names them.", "The starting structure is a measured one from the Crystallography Open Database, with 26 atoms in the primitive cell.", "A method without structure_from relaxed the crystal itself. Its time sums all of its runs on this crystal, with any search of magnetic orders. A method with structure_from starts from that ground state, whose runs its time leaves out, and so does one with relaxed_again_from, which then relaxes the crystal by its own method. Runs on elements and free atoms, which many crystals share, are mostly left out too. Machines differ, so like runs' times can differ severalfold. K-points are counted before symmetry."], "measured": [{"quantity": "volume", "value": 9.42, "conditions": "at an unlisted temperature", "source": "Neues Jahrbuch für Mineralogie, Monatshefte, page 406, 1976; COD 9009284"}, {"quantity": "a", "value": 7.02, "conditions": "at an unlisted temperature", "source": "Neues Jahrbuch für Mineralogie, Monatshefte, page 406, 1976; COD 9009284"}, {"quantity": "c", "value": 17.223, "conditions": "at an unlisted temperature", "source": "Neues Jahrbuch für Mineralogie, Monatshefte, page 406, 1976; COD 9009284"}], "calculated": {"the local density approximation": [{"method": "LDA", "program": "our DFT code", "values": {"volume": 8.8, "a": 6.911, "c": 16.598}, "minus_measured": {"volume": -0.62, "a": -0.109, "c": -0.625}, "volume_above_measured_percent": -6.6, "vCPU_hours": 0.078, "longest_run": "Our DFT code, LDA single point (26 atoms, 50 k-points, spin-polarised): 13 s on 4 vCPUs (AMD EPYC)"}], "GGAs": [{"method": "AM05", "program": "VASP 6.6.1", "values": {"volume": 9.54, "a": 7.024, "c": 17.409}, "minus_measured": {"volume": 0.12, "a": 0.004, "c": 0.186}, "volume_above_measured_percent": 1.2}, {"method": "BLYP", "program": "our DFT code", "values": {"volume": 10.19, "a": 7.117, "c": 18.109}, "minus_measured": {"volume": 0.77, "a": 0.097, "c": 0.886}, "volume_above_measured_percent": 8.1, "vCPU_hours": 0.1, "longest_run": "Our DFT code, BLYP relaxation (26 atoms, 50 k-points, 10 steps): 17 s on 4 vCPUs (AMD EPYC)"}, {"method": "PBE", "program": "our DFT code", "values": {"volume": 9.85, "a": 7.074, "c": 17.734}, "minus_measured": {"volume": 0.43, "a": 0.054, "c": 0.511}, "volume_above_measured_percent": 4.6, "vCPU_hours": 0.1, "longest_run": "Our DFT code, PBE relaxation (26 atoms, 50 k-points, 10 steps): 24 s on 4 vCPUs (AMD EPYC)"}, {"method": "PBEsol", "program": "our DFT code", "values": {"volume": 9.31, "a": 6.999, "c": 17.111}, "minus_measured": {"volume": -0.11, "a": -0.021, "c": -0.112}, "volume_above_measured_percent": -1.3, "vCPU_hours": 0.082, "longest_run": "Our DFT code, PBEsol relaxation (26 atoms, 50 k-points, 7 steps): 17 s on 4 vCPUs (AMD EPYC)"}, {"method": "revPBE", "program": "our DFT code", "values": {"volume": 10.48, "a": 7.142, "c": 18.497}, "minus_measured": {"volume": 1.06, "a": 0.122, "c": 1.274}, "volume_above_measured_percent": 11.2, "vCPU_hours": 0.12, "longest_run": "Our DFT code, revPBE relaxation (26 atoms, 50 k-points, 11 steps): 23 s on 4 vCPUs (AMD EPYC)"}, {"method": "RPBE", "program": "our DFT code", "values": {"volume": 10.65, "a": 7.161, "c": 18.716}, "minus_measured": {"volume": 1.23, "a": 0.141, "c": 1.493}, "volume_above_measured_percent": 13.1, "vCPU_hours": 0.11, "longest_run": "Our DFT code, RPBE relaxation (26 atoms, 50 k-points, 11 steps): 22 s on 4 vCPUs (AMD EPYC)"}, {"method": "PBEsol, at 300 K with vibrations, on the crystal relaxed again in that", "program": "Our DFT code; the learned potential PET-OMAD; the learned potential PET-MAD; the learned potential PET-OMat", "relaxed_again_from": "r²SCAN", "calculation": "quasi-harmonic phonons", "notes": ["Learned potentials only chose its wavevectors and screened its stability."], "values": {"volume": 9.5}, "details": {"volume": "and 9.31 without them"}, "minus_measured": {"volume": 0.08}, "vCPU_hours": 2.8, "longest_run": "Our DFT code, PBEsol single point (52 atoms, 24 k-points): 19 s on 16 vCPUs (Intel Xeon)"}], "GGAs with dispersion forces": [{"method": "BEEF-vdW", "program": "VASP 6.6.1", "values": {"volume": 10.04, "a": 7.089, "c": 17.988}, "minus_measured": {"volume": 0.62, "a": 0.069, "c": 0.765}, "volume_above_measured_percent": 6.5}, {"method": "optB86b-vdW", "program": "VASP 6.6.1", "values": {"volume": 9.37, "a": 7.02, "c": 17.118}, "minus_measured": {"volume": -0.05, "a": 0.0, "c": -0.105}, "volume_above_measured_percent": -0.6}, {"method": "optB88-vdW", "program": "VASP 6.6.1", "values": {"volume": 9.42, "a": 7.026, "c": 17.183}, "minus_measured": {"volume": 0.0, "a": 0.006, "c": -0.04}, "volume_above_measured_percent": -0.1}, {"method": "PBE+D3", "program": "our DFT code", "values": {"volume": 9.41, "a": 7.019, "c": 17.198}, "minus_measured": {"volume": -0.01, "a": -0.001, "c": -0.025}, "volume_above_measured_percent": -0.2, "vCPU_hours": 0.1, "longest_run": "Our DFT code, PBE+D3 relaxation (26 atoms, 50 k-points, 7 steps): 20 s on 4 vCPUs (AMD EPYC)"}, {"method": "rev-vdW-DF2", "program": "VASP 6.6.1", "values": {"volume": 9.4, "a": 7.023, "c": 17.164}, "minus_measured": {"volume": -0.02, "a": 0.003, "c": -0.059}, "volume_above_measured_percent": -0.3}, {"method": "revPBE+D3", "program": "our DFT code", "values": {"volume": 9.42, "a": 7.028, "c": 17.173}, "minus_measured": {"volume": 0.0, "a": 0.008, "c": -0.05}, "volume_above_measured_percent": -0.1, "vCPU_hours": 0.094, "longest_run": "Our DFT code, revPBE+D3 relaxation (26 atoms, 50 k-points, 7 steps): 18 s on 4 vCPUs (AMD EPYC)"}, {"method": "rVV10", "program": "VASP 6.6.1", "values": {"volume": 9.48, "a": 7.048, "c": 17.187}, "minus_measured": {"volume": 0.06, "a": 0.028, "c": -0.036}, "volume_above_measured_percent": 0.6}, {"method": "vdW-DF-cx", "program": "VASP 6.6.1", "values": {"volume": 9.36, "a": 7.019, "c": 17.108}, "minus_measured": {"volume": -0.06, "a": -0.001, "c": -0.115}, "volume_above_measured_percent": -0.7}, {"method": "vdW-DF2", "program": "VASP 6.6.1", "values": {"volume": 9.93, "a": 7.112, "c": 17.674}, "minus_measured": {"volume": 0.51, "a": 0.092, "c": 0.451}, "volume_above_measured_percent": 5.3}, {"method": "vdW-DF3-opt2", "program": "VASP 6.6.1", "values": {"volume": 9.31, "a": 7.01, "c": 17.072}, "minus_measured": {"volume": -0.11, "a": -0.01, "c": -0.151}, "volume_above_measured_percent": -1.2}], "meta-GGAs": [{"method": "LAK", "program": "VASP 6.6.1", "values": {"volume": 9.36, "a": 6.997, "c": 17.224}, "minus_measured": {"volume": -0.06, "a": -0.023, "c": 0.001}, "volume_above_measured_percent": -0.6}, {"method": "MS2", "program": "VASP 6.6.1", "values": {"volume": 9.43, "a": 6.99, "c": 17.381}, "minus_measured": {"volume": 0.01, "a": -0.03, "c": 0.158}, "volume_above_measured_percent": 0.0}, {"method": "revTPSS", "program": "VASP 6.6.1", "values": {"volume": 9.61, "a": 7.036, "c": 17.485}, "minus_measured": {"volume": 0.19, "a": 0.016, "c": 0.262}, "volume_above_measured_percent": 2.0}, {"method": "r²SCAN", "program": "our DFT code", "values": {"volume": 9.36, "a": 6.993, "c": 17.244}, "minus_measured": {"volume": -0.06, "a": -0.027, "c": 0.021}, "volume_above_measured_percent": -0.7, "vCPU_hours": 0.18, "longest_run": "Our DFT code, r²SCAN relaxation (26 atoms, 3×3×3 k-mesh, 10 steps): 23 s on 4 vCPUs (AMD EPYC)"}, {"method": "r²SCAN", "program": "VASP 6.6.1", "values": {"volume": 9.34, "a": 6.988, "c": 17.221}, "minus_measured": {"volume": -0.08, "a": -0.032, "c": -0.002}, "volume_above_measured_percent": -0.9}, {"method": "r²SCAN+D3", "program": "our DFT code", "values": {"volume": 9.18, "a": 6.972, "c": 17.015}, "minus_measured": {"volume": -0.24, "a": -0.048, "c": -0.208}, "volume_above_measured_percent": -2.6, "vCPU_hours": 0.15, "longest_run": "Our DFT code, r²SCAN+D3 relaxation (26 atoms, 3×3×3 k-mesh, 10 steps): 20 s on 4 vCPUs (AMD EPYC)"}, {"method": "r²SCAN+D4", "program": "our DFT code", "values": {"volume": 9.21, "a": 6.975, "c": 17.058}, "minus_measured": {"volume": -0.21, "a": -0.045, "c": -0.165}, "volume_above_measured_percent": -2.2, "vCPU_hours": 0.18, "longest_run": "Our DFT code, r²SCAN+D4 relaxation (26 atoms, 3×3×3 k-mesh, 10 steps): 24 s on 4 vCPUs (AMD EPYC)"}, {"method": "r²SCAN+rVV10", "program": "our DFT code", "values": {"volume": 9.17, "a": 6.972, "c": 16.991}, "minus_measured": {"volume": -0.25, "a": -0.048, "c": -0.232}, "volume_above_measured_percent": -2.7, "vCPU_hours": 0.24, "longest_run": "Our DFT code, r²SCAN+rVV10 single point (26 atoms, 50 k-points, spin-polarised): 15 s on 4 vCPUs (AMD EPYC)"}, {"method": "SCAN", "program": "VASP 6.6.1", "values": {"volume": 9.22, "a": 6.97, "c": 17.094}, "minus_measured": {"volume": -0.2, "a": -0.05, "c": -0.129}, "volume_above_measured_percent": -2.1}, {"method": "r²SCAN, at 300 K with vibrations", "program": "Our DFT code; the learned potential PET-OMAD; the learned potential PET-MAD; the learned potential PET-OMat", "structure_from": "r²SCAN", "calculation": "quasi-harmonic phonons", "notes": ["Learned potentials only chose its wavevectors and screened its stability."], "values": {"volume": 9.55}, "details": {"volume": "and 9.36 without them"}, "minus_measured": {"volume": 0.13}, "vCPU_hours": 3.3, "longest_run": "Our DFT code, r²SCAN single point (52 atoms, 24 k-points): 27 s on 16 vCPUs (Intel Xeon)"}], "hybrid functionals": [{"method": "B3LYP", "program": "our DFT code", "values": {"volume": 9.8, "a": 7.038, "c": 17.82}, "minus_measured": {"volume": 0.38, "a": 0.018, "c": 0.597}, "volume_above_measured_percent": 4.0, "vCPU_hours": 0.51, "longest_run": "Our DFT code, B3LYP single point with band energies (26 atoms, 3×3×3 k-mesh, bands at 1 k-point): 43 s on 16 vCPUs (Intel Xeon)"}, {"method": "HSE06", "program": "our DFT code", "values": {"volume": 9.55, "a": 7, "c": 17.556}, "minus_measured": {"volume": 0.13, "a": -0.02, "c": 0.333}, "volume_above_measured_percent": 1.3, "vCPU_hours": 0.48, "longest_run": "Our DFT code, HSE06 relaxation (26 atoms, 16 k-points, 7 steps): 46 s on 16 vCPUs (Intel Xeon)"}, {"method": "HSE06+D3", "program": "our DFT code", "values": {"volume": 9.13, "a": 6.95, "c": 17.019}, "minus_measured": {"volume": -0.29, "a": -0.07, "c": -0.204}, "volume_above_measured_percent": -3.1, "vCPU_hours": 0.45, "longest_run": "Our DFT code, HSE06+D3 relaxation (26 atoms, 16 k-points, 6 steps): 26 s on 16 vCPUs (AMD EPYC)"}, {"method": "HSEsol", "program": "our DFT code", "values": {"volume": 9.16, "a": 6.947, "c": 17.091}, "minus_measured": {"volume": -0.26, "a": -0.073, "c": -0.132}, "volume_above_measured_percent": -2.8, "vCPU_hours": 0.5, "longest_run": "Our DFT code, HSEsol relaxation (26 atoms, 16 k-points, 6 steps): 50 s on 16 vCPUs (AMD EPYC)"}, {"method": "PBE0", "program": "our DFT code", "values": {"volume": 9.53, "a": 6.999, "c": 17.522}, "minus_measured": {"volume": 0.11, "a": -0.021, "c": 0.299}, "volume_above_measured_percent": 1.1, "vCPU_hours": 0.37, "longest_run": "Our DFT code, PBE0 relaxation (26 atoms, 16 k-points, 7 steps): 25 s on 16 vCPUs (AMD EPYC)"}, {"method": "r²SCAN0", "program": "our DFT code", "values": {"volume": 9.23, "a": 6.952, "c": 17.198}, "minus_measured": {"volume": -0.19, "a": -0.068, "c": -0.025}, "volume_above_measured_percent": -2.1, "vCPU_hours": 0.45, "longest_run": "Our DFT code, r²SCAN0 relaxation (26 atoms, 16 k-points, 8 steps): 33 s on 16 vCPUs (AMD EPYC)"}, {"method": "r²SCANh", "program": "our DFT code", "values": {"volume": 9.31, "a": 6.976, "c": 17.23}, "minus_measured": {"volume": -0.11, "a": -0.044, "c": 0.007}, "volume_above_measured_percent": -1.2, "vCPU_hours": 0.4, "longest_run": "Our DFT code, r²SCANh relaxation (26 atoms, 16 k-points, 7 steps): 30 s on 16 vCPUs (Intel Xeon)"}], "quantum Monte Carlo and coupled clusters": [{"method": "AFQMC", "program": "Our DFT code; VASP 6.6.1", "structure_from": "r²SCAN", "calculation": "AFQMC on the volume", "qualified_as": {"volume": "in a supercell of 26 atoms, carried to the infinite crystal by the RPA"}, "uncertainty_of_the_calculation": {"volume": 0.14}, "notes": ["Our DFT code calculated the energy by auxiliary-field quantum Monte Carlo (AFQMC) at 8.47, 9.36 and 10.35 Å³ per atom, in a supercell of 26 atoms at one k-point, with a basis made from PBEsol's orbitals. VASP carried it to the infinite crystal by the random-phase approximation (RPA) on Hartree–Fock orbitals. The cell's shape changes as it does under a slight pressure in r²SCAN. At each volume, r²SCAN relaxed the atoms.", "Correlation in the outer cores of Al and As is left out here, and in tests with the RPA that omission enlarged three compounds' volumes by 0.7 to 2.5%."], "values": {"volume": 9.28}, "minus_measured": {"volume": -0.14}}]}, "without_a_value": [{"methods": ["OFR2 in VASP"], "why": "Our set-up doesn't run it."}]}